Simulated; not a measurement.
{"formula": "CuBr", "space_group": "F-43m", "property": "heat capacity and entropy", "units": {"heat capacity": "J/(K·mol of atoms)", "standard entropy": "J/(K·mol of atoms)"}, "notes": ["A measured heat capacity is at constant pressure, and so tends to lie above one at constant volume. It also includes any share of the spins and of the conduction electrons.", "A measured entropy includes any share of the spins and of the conduction electrons, and what expansion adds, which a value at a fixed volume leaves out.", "The starting structure is a measured one from the Crystallography Open Database, with 2 atoms in the primitive cell.", "A method without structure_from relaxed the crystal itself. Its time sums all of its runs on this crystal, with any search of magnetic orders. A method with structure_from starts from that ground state, whose runs its time leaves out, and so does one with relaxed_again_from, which then relaxes the crystal by its own method. Runs on elements and free atoms, which many crystals share, are mostly left out too. Machines differ, so like runs' times can differ severalfold. K-points are counted before symmetry."], "measured": [{"quantity": "heat capacity", "value": 27.4, "conditions": "at 300 K", "source": "quoted by Nath et al., arXiv:1603.06924, 2016"}, {"quantity": "standard entropy", "value": 48.05, "conditions": "at 298 K", "source": "quoted by the CRC Handbook of Chemistry and Physics, 2000"}], "calculated": {"learned potentials": [{"method": "PET-MAD", "program": "the learned potential PET-MAD", "relaxed_again_from": "r²SCAN", "calculation": "harmonic phonons in a learned potential", "qualified_as": {"heat capacity": "harmonic, at constant volume, on a structure that the potential relaxed and DFT didn't, at 298 K", "standard entropy": "harmonic, on a structure that the potential relaxed and DFT didn't, at 298 K"}, "values": {"heat capacity": 24.2, "standard entropy": 44.6}, "minus_measured": {"heat capacity": -3.2, "standard entropy": -3.4}, "vCPU_hours": 0.019, "longest_run": "phonopy, phonon spectrum and thermal properties from given force constants (2 atoms): 1 s on 4 vCPUs (AMD EPYC)"}, {"method": "PET-MAD, quasi-harmonic to first order, at constant pressure, on a structure that the potential relaxed and DFT didn't, at 300 K", "program": "the learned potential PET-MAD", "relaxed_again_from": "r²SCAN", "calculation": "quasi-harmonic phonons in a learned potential", "values": {"heat capacity": 24.5}, "minus_measured": {"heat capacity": -2.9}, "vCPU_hours": 0.036, "longest_run": "The learned potential PET-MAD, relaxation, and quasi-harmonic phonons in supercells (2-atom unit cell): 25 s on 4 vCPUs (AMD EPYC)"}, {"method": "PET-OMAD", "program": "the learned potential PET-OMAD", "relaxed_again_from": "r²SCAN", "calculation": "harmonic phonons in a learned potential", "qualified_as": {"heat capacity": "harmonic, at constant volume, on a structure that the potential relaxed and DFT didn't, at 298 K", "standard entropy": "harmonic, on a structure that the potential relaxed and DFT didn't, at 298 K"}, "values": {"heat capacity": 24.2, "standard entropy": 45.8}, "minus_measured": {"heat capacity": -3.2, "standard entropy": -2.2}, "vCPU_hours": 0.014, "longest_run": "phonopy, phonon spectrum and thermal properties from given force constants (2 atoms): 2 s on 4 vCPUs (AMD EPYC)"}, {"method": "PET-OMat", "program": "the learned potential PET-OMat", "relaxed_again_from": "r²SCAN", "calculation": "harmonic phonons in a learned potential", "qualified_as": {"heat capacity": "harmonic, at constant volume, on a structure that the potential relaxed and DFT didn't, at 298 K", "standard entropy": "harmonic, on a structure that the potential relaxed and DFT didn't, at 298 K"}, "values": {"heat capacity": 24.3, "standard entropy": 46.6}, "minus_measured": {"heat capacity": -3.1, "standard entropy": -1.4}, "vCPU_hours": 0.017, "longest_run": "phonopy, phonon spectrum and thermal properties from given force constants (2 atoms): 2 s on 4 vCPUs (AMD EPYC)"}, {"method": "PET-OMat, quasi-harmonic to first order, at constant pressure, on a structure that the potential relaxed and DFT didn't, at 300 K", "program": "the learned potential PET-OMat", "relaxed_again_from": "r²SCAN", "calculation": "quasi-harmonic phonons in a learned potential", "values": {"heat capacity": 24.6}, "minus_measured": {"heat capacity": -2.8}, "vCPU_hours": 0.026, "longest_run": "The learned potential PET-OMat, relaxation, and quasi-harmonic phonons in supercells (2-atom unit cell): 15 s on 4 vCPUs (AMD EPYC)"}], "GGAs": [{"method": "PBEsol, quasi-harmonic to first order, at constant pressure, with the electrons' part, if any, at 300 K, on the crystal relaxed again in that", "program": "The DFT code; the learned potential PET-OMAD; the learned potential PET-MAD; the learned potential PET-OMat", "relaxed_again_from": "r²SCAN", "calculation": "quasi-harmonic phonons", "notes": ["Learned potentials only chose its wavevectors and screened its stability."], "values": {"heat capacity": 24.4}, "minus_measured": {"heat capacity": -3.0}, "vCPU_hours": 4.9, "longest_run": "PBEsol single point (12 atoms, 6×6×6 k-mesh): 66 s on 16 vCPUs (Intel Xeon)"}], "meta-GGAs": [{"method": "r²SCAN, quasi-harmonic to first order, at constant pressure, with the electrons' part, if any, at 300 K", "program": "The DFT code; the learned potential PET-OMAD; the learned potential PET-MAD; the learned potential PET-OMat", "structure_from": "r²SCAN", "calculation": "quasi-harmonic phonons", "notes": ["Learned potentials only chose its wavevectors and screened its stability."], "values": {"heat capacity": 24.6}, "minus_measured": {"heat capacity": -2.8}, "vCPU_hours": 8.8, "longest_run": "r²SCAN single point (12 atoms, 216 k-points): 1.8 min on 16 vCPUs (Intel Xeon)"}]}, "without_a_value": [{"methods": ["quasi-harmonic phonons in a learned potential (potential: PET-OMAD), on r²SCAN"], "why": "It ran, and gave no value of this that we count. Its report says: The expansion isn't settled, since some modes change so steeply with strain that the approximation fails by 300 K, as it does near a soft mode or in a very anharmonic crystal."}]}